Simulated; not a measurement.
{"formula": "TiB2", "space_group": "P6/mmm", "property": "formation and cohesive energy", "units": {"formation energy": "eV per atom", "cohesive energy": "eV per atom"}, "notes": ["A measured enthalpy of formation is usually for about 298 K, and from the elements in their standard states. It includes zero-point motion and the heat that the compound and its elements take up from 0 K, which a calculated formation energy leaves out.", "The measured volume is a single paper's, mostly at room temperature, and other papers' can differ from it by 1 or 2%.", "The starting structure is a measured one from the Crystallography Open Database, with 3 atoms in the primitive cell.", "A method without structure_from relaxed the crystal itself. Its time sums all of its runs on this crystal, with any search of magnetic orders. A method with structure_from starts from that ground state, whose runs its time leaves out, and so does one with relaxed_again_from, which then relaxes the crystal by its own method. Runs on elements and free atoms, which many crystals share, are mostly left out too. Machines differ, so like runs' times can differ severalfold. K-points are counted before symmetry."], "measured": [{"quantity": "enthalpy of formation", "value": -1.135, "conditions": "at 298 K, by calorimetry, taken here to be of the form with space group P6/mmm", "source": "quoted by Colinet and Tedenac, Crystals, 2015"}, {"quantity": "cohesive energy", "value": 6.67, "conditions": "as an enthalpy, which we made from the first enthalpy of formation above and the elements' measured enthalpies of atomisation at 298 K", "source": "for the elements, Cox et al., CODATA Key Values for Thermodynamics, 1989", "remark": "Vibrations, and the free atoms' spin–orbit coupling, usually put such a value below the cohesive energy that is calculated without them, most of all with light or with heavy elements."}], "calculated": {"learned potentials": [{"method": "MACE-MPA-0 (a learned potential that was trained on PBE), at its own relaxed structure and not DFT's", "program": "UPET 0.3.1; MACE 0.3.16; ASE 3.30", "values": {"formation energy": -1.062}, "minus_measured": {"formation energy": 0.073}, "vCPU_hours": 0.19, "longest_run": "The learned potentials MACE-MPA-0, PET-MAD, PET-OMat and PET-OMATPES, relaxation in each (2 atoms): 41 s on 4 vCPUs (AMD EPYC)", "time_is_shared_with": ["PET-MAD", "PET-OMATPES", "PET-OMat"]}, {"method": "PET-MAD (a learned potential that was trained on r²SCAN), at its own relaxed structure and not DFT's", "program": "UPET 0.3.1; MACE 0.3.16; ASE 3.30", "values": {"formation energy": -1.118}, "minus_measured": {"formation energy": 0.017}, "vCPU_hours": 0.19, "longest_run": "The learned potentials MACE-MPA-0, PET-MAD, PET-OMat and PET-OMATPES, relaxation in each (2 atoms): 41 s on 4 vCPUs (AMD EPYC)", "time_is_shared_with": ["PET-OMATPES", "PET-OMat", "MACE-MPA-0"]}, {"method": "PET-OMat (a learned potential that was trained on PBE), at its own relaxed structure and not DFT's", "program": "UPET 0.3.1; MACE 0.3.16; ASE 3.30", "values": {"formation energy": -1.041}, "minus_measured": {"formation energy": 0.094}, "vCPU_hours": 0.19, "longest_run": "The learned potentials MACE-MPA-0, PET-MAD, PET-OMat and PET-OMATPES, relaxation in each (2 atoms): 41 s on 4 vCPUs (AMD EPYC)", "time_is_shared_with": ["PET-MAD", "PET-OMATPES", "MACE-MPA-0"]}, {"method": "PET-OMATPES (a learned potential that was trained on r²SCAN), at its own relaxed structure and not DFT's", "program": "UPET 0.3.1; MACE 0.3.16; ASE 3.30", "values": {"formation energy": -1.11}, "minus_measured": {"formation energy": 0.025}, "vCPU_hours": 0.19, "longest_run": "The learned potentials MACE-MPA-0, PET-MAD, PET-OMat and PET-OMATPES, relaxation in each (2 atoms): 41 s on 4 vCPUs (AMD EPYC)", "time_is_shared_with": ["PET-MAD", "PET-OMat", "MACE-MPA-0"]}], "the local density approximation": [{"method": "LDA", "program": "our DFT code", "notes": ["Its PAW files were made for PBE, and in tests two programs' LDA formation energies typically differed by 0.01 eV per atom, and by 0.02 in oxides."], "values": {"formation energy": -1.144}, "minus_measured": {"formation energy": -0.009}, "volume_above_measured_percent": -4.4, "vCPU_hours": 0.034, "longest_run": "Our DFT code, LDA relaxation (3 atoms, 10,164 k-points, 4 steps): 8 s on 4 vCPUs (AMD EPYC)"}], "GGAs": [{"method": "AM05", "program": "VASP 6.6.1", "values": {"formation energy": -1.133}, "minus_measured": {"formation energy": 0.002}, "volume_above_measured_percent": -2.4}, {"method": "BLYP", "program": "our DFT code", "values": {"formation energy": -0.959}, "minus_measured": {"formation energy": 0.176}, "volume_above_measured_percent": 2.9, "vCPU_hours": 0.037, "longest_run": "Our DFT code, BLYP relaxation (3 atoms, 9,680 k-points, 5 steps): 12 s on 4 vCPUs (AMD EPYC)"}, {"method": "PBE", "program": "VASP 6.6.1", "values": {"formation energy": -1.067}, "minus_measured": {"formation energy": 0.068}, "volume_above_measured_percent": 0.0}, {"method": "PBE", "program": "our DFT code", "values": {"formation energy": -1.066}, "minus_measured": {"formation energy": 0.069}, "volume_above_measured_percent": 0.1, "vCPU_hours": 0.037, "longest_run": "Our DFT code, PBE relaxation (3 atoms, 10,164 k-points, 5 steps): 10 s on 4 vCPUs (AMD EPYC)"}, {"method": "PBEsol", "program": "our DFT code", "values": {"formation energy": -1.125}, "minus_measured": {"formation energy": 0.01}, "volume_above_measured_percent": -2.1, "vCPU_hours": 0.041, "longest_run": "Our DFT code, PBEsol relaxation (3 atoms, 10,164 k-points, 4 steps): 16 s on 4 vCPUs (Intel Xeon)"}, {"method": "PBEsol", "program": "VASP 6.6.1", "values": {"formation energy": -1.125}, "minus_measured": {"formation energy": 0.01}, "volume_above_measured_percent": -2.1}, {"method": "revPBE", "program": "our DFT code", "values": {"formation energy": -1.044}, "minus_measured": {"formation energy": 0.091}, "volume_above_measured_percent": 1.5, "vCPU_hours": 0.036, "longest_run": "Our DFT code, revPBE relaxation (3 atoms, 9,680 k-points, 5 steps): 12 s on 4 vCPUs (AMD EPYC)"}, {"method": "RPBE", "program": "our DFT code", "values": {"formation energy": -1.036}, "minus_measured": {"formation energy": 0.099}, "volume_above_measured_percent": 1.9, "vCPU_hours": 0.039, "longest_run": "Our DFT code, RPBE relaxation (3 atoms, 9,680 k-points, 5 steps): 12 s on 4 vCPUs (AMD EPYC)"}], "GGAs with dispersion forces": [{"method": "BEEF-vdW", "program": "VASP 6.6.1", "values": {"formation energy": -1.061}, "minus_measured": {"formation energy": 0.074}, "volume_above_measured_percent": -0.1}, {"method": "optB86b-vdW", "program": "VASP 6.6.1", "values": {"formation energy": -1.096}, "minus_measured": {"formation energy": 0.039}, "volume_above_measured_percent": -0.5}, {"method": "optB88-vdW", "program": "VASP 6.6.1", "values": {"formation energy": -1.059}, "minus_measured": {"formation energy": 0.076}, "volume_above_measured_percent": 0.3}, {"method": "PBE+D3", "program": "our DFT code", "values": {"formation energy": -1.143}, "minus_measured": {"formation energy": -0.008}, "volume_above_measured_percent": -3.1, "vCPU_hours": 0.039, "longest_run": "Our DFT code, PBE+D3 relaxation (3 atoms, 10,164 k-points, 4 steps): 10 s on 4 vCPUs (AMD EPYC)"}, {"method": "rev-vdW-DF2", "program": "VASP 6.6.1", "values": {"formation energy": -1.088}, "minus_measured": {"formation energy": 0.047}, "volume_above_measured_percent": -0.7}, {"method": "revPBE+D3", "program": "our DFT code", "values": {"formation energy": -1.2}, "minus_measured": {"formation energy": -0.065}, "volume_above_measured_percent": -4.8, "vCPU_hours": 0.041, "longest_run": "Our DFT code, revPBE+D3 relaxation (3 atoms, 10,164 k-points, 4 steps): 17 s on 4 vCPUs (Intel Xeon)"}, {"method": "rVV10", "program": "VASP 6.6.1", "values": {"formation energy": -0.999}, "minus_measured": {"formation energy": 0.136}, "volume_above_measured_percent": 0.5}, {"method": "vdW-DF-cx", "program": "VASP 6.6.1", "values": {"formation energy": -1.12}, "minus_measured": {"formation energy": 0.015}, "volume_above_measured_percent": -0.9}, {"method": "vdW-DF2", "program": "VASP 6.6.1", "values": {"formation energy": -0.896}, "minus_measured": {"formation energy": 0.239}, "volume_above_measured_percent": 3.3}, {"method": "vdW-DF3-opt2", "program": "VASP 6.6.1", "values": {"formation energy": -1.094}, "minus_measured": {"formation energy": 0.041}, "volume_above_measured_percent": -1.1}, {"method": "BEEF-vdW, with its ensemble's spread", "program": "VASP 6.6.1", "relaxed_again_from": "r²SCAN", "uncertainty_of_the_calculation": {"formation energy": 0.1}, "values": {"formation energy": -1.061}, "minus_measured": {"formation energy": 0.074}}], "meta-GGAs": [{"method": "LAK", "program": "VASP 6.6.1", "values": {"formation energy": -1.09}, "minus_measured": {"formation energy": 0.045}, "volume_above_measured_percent": 0.9, "notes_on_the_results": {"notes": ["Its formation energy is from ω-Ti (space group P6/mmm, ferrimagnetic in LAK, unlike the real metal; LAK puts this form 16 meV per atom lower than hcp Ti) and α-rhombohedral B (space group R-3m)."]}}, {"method": "MS2", "program": "VASP 6.6.1", "values": {"formation energy": -1.07}, "minus_measured": {"formation energy": 0.065}, "volume_above_measured_percent": -1.0}, {"method": "revTPSS", "program": "VASP 6.6.1", "notes": ["In our tests this functional took one or more elements, which it isn't run on, to energies that seem too low by over 0.1 eV per atom. A compound could do the same."], "values": {"formation energy": -1.148}, "minus_measured": {"formation energy": -0.013}, "volume_above_measured_percent": -1.7}, {"method": "r²SCAN", "program": "our DFT code", "values": {"formation energy": -1.115, "cohesive energy": 6.8}, "minus_measured": {"formation energy": 0.02, "cohesive energy": 0.13}, "volume_above_measured_percent": -0.5, "vCPU_hours": 0.064, "longest_run": "Our DFT code, r²SCAN relaxation (3 atoms, 10,164 k-points, 5 steps): 18 s on 4 vCPUs (AMD EPYC)", "notes_on_the_results": {"notes": ["Its formation energy is from ω-Ti (space group P6/mmm, lower in r²SCAN than its usual form) and α-rhombohedral B (space group R-3m)."]}}, {"method": "r²SCAN", "program": "VASP 6.6.1", "values": {"formation energy": -1.121, "cohesive energy": 6.79}, "minus_measured": {"formation energy": 0.014, "cohesive energy": 0.12}, "volume_above_measured_percent": -0.5, "notes_on_the_results": {"notes": ["Its formation energy is from ω-Ti (space group P6/mmm, lower in r²SCAN than its usual form) and α-rhombohedral B (space group R-3m)."]}}, {"method": "r²SCAN", "program": "ABINIT 10.8.3", "values": {"formation energy": -1.111}, "minus_measured": {"formation energy": 0.024}, "volume_above_measured_percent": -0.1, "notes_on_the_results": {"notes": ["Its formation energy is from ω-Ti (space group P6/mmm, lower in r²SCAN than its usual form) and α-rhombohedral B (space group R-3m)."]}}, {"method": "r²SCAN+D3", "program": "our DFT code", "values": {"formation energy": -1.152}, "minus_measured": {"formation energy": -0.017}, "volume_above_measured_percent": -1.9, "vCPU_hours": 0.039, "longest_run": "Our DFT code, r²SCAN+D3 relaxation (3 atoms, 10,164 k-points, 5 steps): 15 s on 4 vCPUs (AMD EPYC)"}, {"method": "r²SCAN+D4", "program": "our DFT code", "values": {"formation energy": -1.164}, "minus_measured": {"formation energy": -0.029}, "volume_above_measured_percent": -1.6, "vCPU_hours": 0.051, "longest_run": "Our DFT code, r²SCAN+D4 relaxation (3 atoms, 10,164 k-points, 5 steps): 25 s on 4 vCPUs (Intel Xeon)"}, {"method": "r²SCAN+rVV10", "program": "our DFT code", "values": {"formation energy": -1.133, "cohesive energy": 6.97}, "minus_measured": {"formation energy": 0.002, "cohesive energy": 0.3}, "volume_above_measured_percent": -0.8, "vCPU_hours": 0.059, "longest_run": "Our DFT code, r²SCAN+rVV10 relaxation (3 atoms, 10,164 k-points, 5 steps): 8 s on 16 vCPUs (AMD EPYC)", "notes_on_the_results": {"notes": ["Its formation energy is from ω-Ti (space group P6/mmm, lower in r²SCAN+rVV10 than its usual form) and α-rhombohedral B (space group R-3m)."]}}, {"method": "r²SCAN-L", "program": "VASP 6.6.1", "notes": ["In our tests this functional took one or more elements, which it isn't run on, to energies that seem too low by over 0.1 eV per atom. A compound could do the same."], "values": {"formation energy": -1.054}, "minus_measured": {"formation energy": 0.081}, "volume_above_measured_percent": -0.4}, {"method": "SCAN", "program": "VASP 6.6.1", "values": {"formation energy": -1.096}, "minus_measured": {"formation energy": 0.039}, "volume_above_measured_percent": -1.0, "notes_on_the_results": {"notes": ["Its formation energy is from ω-Ti (space group P6/mmm, ferrimagnetic in SCAN, unlike the real metal; SCAN puts this form 27 meV per atom lower than hcp Ti) and α-rhombohedral B (space group R-3m)."]}}], "hybrid functionals": [{"method": "HSE06", "program": "our DFT code", "values": {"formation energy": -1.15}, "minus_measured": {"formation energy": -0.015}, "volume_above_measured_percent": -1.8, "vCPU_hours": 0.66, "longest_run": "Our DFT code, HSE06 relaxation (3 atoms, 10×10×10 k-mesh, 5 steps): 52 s on 16 vCPUs (AMD EPYC)", "notes_on_the_results": {"notes": ["Its formation energy is from ω-Ti (space group P6/mmm, ferrimagnetic in the lowest state that our search found in HSE06, unlike the real metal; HSE06 puts this form 38 meV per atom lower than hcp Ti) and α-rhombohedral B (space group R-3m)."]}}, {"method": "HSE06", "program": "VASP 6.6.1", "values": {"formation energy": -1.148}, "minus_measured": {"formation energy": -0.013}, "volume_above_measured_percent": -2.0, "notes_on_the_results": {"notes": ["Its formation energy is from ω-Ti (space group P6/mmm, antiferromagnetic in the lowest state that our search found in HSE06, unlike the real metal; HSE06 puts this form 54 meV per atom lower than hcp Ti) and α-rhombohedral B (space group R-3m)."]}}, {"method": "HSE06+D3", "program": "our DFT code", "values": {"formation energy": -1.245}, "minus_measured": {"formation energy": -0.11}, "volume_above_measured_percent": -5.4, "vCPU_hours": 0.74, "longest_run": "Our DFT code, HSE06+D3 relaxation (3 atoms, 10×10×10 k-mesh, 5 steps): 77 s on 16 vCPUs (AMD EPYC)", "notes_on_the_results": {"notes": ["Its formation energy is from ω-Ti (space group P6/mmm, ferrimagnetic in the lowest state that our search found in HSE06+D3, unlike the real metal; HSE06+D3 puts this form 37 meV per atom lower than hcp Ti) and α-rhombohedral B (space group R-3m)."]}}, {"method": "HSEsol", "program": "our DFT code", "values": {"formation energy": -1.196}, "minus_measured": {"formation energy": -0.061}, "volume_above_measured_percent": -3.3, "vCPU_hours": 1.0, "longest_run": "Our DFT code, HSEsol relaxation (3 atoms, 10×10×10 k-mesh, 5 steps): 2.5 min on 16 vCPUs (AMD EPYC)", "notes_on_the_results": {"notes": ["Its formation energy is from ω-Ti (space group P6/mmm, ferrimagnetic in the lowest state that our search found in HSEsol, unlike the real metal; HSEsol puts this form 27 meV per atom lower than hcp Ti) and α-rhombohedral B (space group R-3m)."]}}, {"method": "r²SCAN0", "program": "our DFT code", "values": {"formation energy": -1.16}, "minus_measured": {"formation energy": -0.025}, "volume_above_measured_percent": -2.2, "vCPU_hours": 1.1, "longest_run": "Our DFT code, r²SCAN0 relaxation (3 atoms, 10×10×10 k-mesh, 5 steps): 83 s on 16 vCPUs (AMD EPYC)", "notes_on_the_results": {"notes": ["Its formation energy is from ω-Ti (space group P6/mmm, ferrimagnetic in the lowest state that our search found in r²SCAN0, unlike the real metal; r²SCAN0 puts this form 99 meV per atom lower than hcp Ti) and α-rhombohedral B (space group R-3m)."]}}], "the RPA": [{"method": "RPA", "program": "VASP 6.6.1", "structure_from": "r²SCAN", "qualified_as": {"formation energy": "from hcp Ti"}, "uncertainty_of_the_calculation": {"formation energy": 0.03, "cohesive energy": 0.21}, "notes": ["The RPA's orbitals, r²SCAN's and not PBEsol's, were chosen here partly because they matched measured energies and volumes slightly better, in tests that may have included this crystal."], "values": {"formation energy": -1.05, "cohesive energy": 6.31}, "minus_measured": {"formation energy": 0.08, "cohesive energy": -0.36}}]}, "without_a_value": [{"methods": ["OFR2 in VASP"], "why": "Our set-up doesn't run it."}, {"methods": ["AFQMC on cohesion, on r²SCAN in our DFT code"], "why": "Our set-up doesn't run it: As it's set up here, AFQMC walks closed shells at one k-point, so it takes only an insulator without moments, and this crystal isn't one."}, {"methods": ["diffusion Monte Carlo on cohesion, on r²SCAN in our DFT code"], "why": "Our set-up doesn't run it: As it's set up here, diffusion Monte Carlo takes only an insulator without moments, and this crystal isn't one."}]}